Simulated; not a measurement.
{"formula": "BaMgF4", "space_group": "Cmc2_1", "property": "cell", "units": {"volume": "Å³ per atom", "a": "Å", "b": "Å", "c": "Å"}, "notes": ["The measured volume is a single paper's, mostly at room temperature, and other papers' can differ from it by 1 or 2%.", "A calculated cell leaves out zero-point and thermal expansion, unless its method names them.", "The starting structure is a measured one from the Crystallography Open Database, with 12 atoms in the primitive cell.", "A method without structure_from relaxed the crystal itself. Its time sums all of its runs on this crystal, with any search of magnetic orders. A method with structure_from starts from that ground state, whose runs its time leaves out, and so does one with relaxed_again_from, which then relaxes the crystal by its own method. Runs on elements and free atoms, which many crystals share, are mostly left out too. Machines differ, so like runs' times can differ severalfold. K-points are counted before symmetry."], "measured": [{"quantity": "volume", "value": 14.53, "conditions": "at 250 K", "source": "Posse et al., Acta Crystallographica B, 2009; COD 2104451"}, {"quantity": "a", "value": 4.127, "conditions": "at 250 K", "source": "Posse et al., Acta Crystallographica B, 2009; COD 2104451"}, {"quantity": "b", "value": 14.515, "conditions": "at 250 K", "source": "Posse et al., Acta Crystallographica B, 2009; COD 2104451"}, {"quantity": "c", "value": 5.82, "conditions": "at 250 K", "source": "Posse et al., Acta Crystallographica B, 2009; COD 2104451"}], "calculated": {"the local density approximation": [{"method": "LDA", "program": "our DFT code", "values": {"volume": 13.62, "a": 4.042, "b": 14.153, "c": 5.713}, "minus_measured": {"volume": -0.91, "a": -0.085, "b": -0.362, "c": -0.107}, "volume_above_measured_percent": -6.3, "vCPU_hours": 0.067, "longest_run": "Our DFT code, LDA relaxation (12 atoms, 60 k-points, 8 steps): 21 s on 4 vCPUs (AMD EPYC)"}], "GGAs": [{"method": "AM05", "program": "VASP 6.6.1", "values": {"volume": 14.81, "a": 4.105, "b": 14.757, "c": 5.866}, "minus_measured": {"volume": 0.28, "a": -0.022, "b": 0.242, "c": 0.046}, "volume_above_measured_percent": 1.9}, {"method": "BLYP", "program": "our DFT code", "values": {"volume": 15.64, "a": 4.172, "b": 15.07, "c": 5.971}, "minus_measured": {"volume": 1.11, "a": 0.045, "b": 0.555, "c": 0.151}, "volume_above_measured_percent": 7.7, "vCPU_hours": 0.082, "longest_run": "Our DFT code, BLYP relaxation (12 atoms, 48 k-points, 12 steps): 35 s on 4 vCPUs (AMD EPYC)"}, {"method": "PBE", "program": "our DFT code", "values": {"volume": 15.24, "a": 4.145, "b": 14.913, "c": 5.915}, "minus_measured": {"volume": 0.71, "a": 0.018, "b": 0.398, "c": 0.095}, "volume_above_measured_percent": 4.9, "vCPU_hours": 0.042, "longest_run": "Our DFT code, PBE single point with band energies (12 atoms, 48 k-points, bands at 83 k-points): 12 s on 4 vCPUs (AMD EPYC)"}, {"method": "PBEsol", "program": "our DFT code", "values": {"volume": 14.46, "a": 4.091, "b": 14.568, "c": 5.823}, "minus_measured": {"volume": -0.07, "a": -0.036, "b": 0.053, "c": 0.003}, "volume_above_measured_percent": -0.5, "vCPU_hours": 0.048, "longest_run": "Our DFT code, PBEsol single point with band energies (12 atoms, 48 k-points, bands at 83 k-points): 10 s on 4 vCPUs (AMD EPYC)"}, {"method": "revPBE", "program": "our DFT code", "values": {"volume": 15.95, "a": 4.187, "b": 15.26, "c": 5.992}, "minus_measured": {"volume": 1.42, "a": 0.06, "b": 0.745, "c": 0.172}, "volume_above_measured_percent": 9.8, "vCPU_hours": 0.1, "longest_run": "Our DFT code, revPBE relaxation (12 atoms, 48 k-points, 13 steps): 54 s on 4 vCPUs (AMD EPYC)"}, {"method": "RPBE", "program": "our DFT code", "values": {"volume": 16.15, "a": 4.204, "b": 15.344, "c": 6.009}, "minus_measured": {"volume": 1.62, "a": 0.077, "b": 0.829, "c": 0.189}, "volume_above_measured_percent": 11.2, "vCPU_hours": 0.072, "longest_run": "Our DFT code, RPBE relaxation (12 atoms, 48 k-points, 9 steps): 27 s on 4 vCPUs (AMD EPYC)"}, {"method": "PBEsol, at 300 K with vibrations, on the crystal relaxed again in that", "program": "Our DFT code; the learned potential PET-OMAD; the learned potential PET-MAD; the learned potential PET-OMat", "relaxed_again_from": "r²SCAN", "calculation": "quasi-harmonic phonons", "notes": ["Learned potentials only chose its wavevectors and screened its stability."], "values": {"volume": 14.76}, "details": {"volume": "and 14.46 without them"}, "minus_measured": {"volume": 0.23}, "vCPU_hours": 2.3, "longest_run": "Our DFT code, PBEsol single point (24 atoms, 36 k-points): 32 s on 4 vCPUs (Intel Xeon)"}], "GGAs with dispersion forces": [{"method": "BEEF-vdW", "program": "VASP 6.6.1", "values": {"volume": 15.66, "a": 4.186, "b": 15.061, "c": 5.961}, "minus_measured": {"volume": 1.13, "a": 0.059, "b": 0.546, "c": 0.141}, "volume_above_measured_percent": 7.8}, {"method": "optB86b-vdW", "program": "VASP 6.6.1", "values": {"volume": 14.62, "a": 4.136, "b": 14.544, "c": 5.834}, "minus_measured": {"volume": 0.09, "a": 0.009, "b": 0.029, "c": 0.014}, "volume_above_measured_percent": 0.6}, {"method": "optB88-vdW", "program": "VASP 6.6.1", "values": {"volume": 14.65, "a": 4.141, "b": 14.538, "c": 5.841}, "minus_measured": {"volume": 0.12, "a": 0.014, "b": 0.023, "c": 0.021}, "volume_above_measured_percent": 0.9}, {"method": "PBE+D3", "program": "our DFT code", "values": {"volume": 14.83, "a": 4.129, "b": 14.689, "c": 5.866}, "minus_measured": {"volume": 0.3, "a": 0.002, "b": 0.174, "c": 0.046}, "volume_above_measured_percent": 2.1, "vCPU_hours": 0.069, "longest_run": "Our DFT code, PBE+D3 relaxation (12 atoms, 48 k-points, 9 steps): 24 s on 4 vCPUs (AMD EPYC)"}, {"method": "rev-vdW-DF2", "program": "VASP 6.6.1", "values": {"volume": 14.69, "a": 4.135, "b": 14.581, "c": 5.846}, "minus_measured": {"volume": 0.16, "a": 0.008, "b": 0.066, "c": 0.026}, "volume_above_measured_percent": 1.1}, {"method": "revPBE+D3", "program": "our DFT code", "values": {"volume": 15.16, "a": 4.152, "b": 14.844, "c": 5.905}, "minus_measured": {"volume": 0.63, "a": 0.025, "b": 0.329, "c": 0.085}, "volume_above_measured_percent": 4.4, "vCPU_hours": 0.069, "longest_run": "Our DFT code, revPBE+D3 relaxation (12 atoms, 48 k-points, 8 steps): 23 s on 4 vCPUs (AMD EPYC)"}, {"method": "rVV10", "program": "VASP 6.6.1", "values": {"volume": 14.77, "a": 4.151, "b": 14.561, "c": 5.864}, "minus_measured": {"volume": 0.24, "a": 0.024, "b": 0.046, "c": 0.044}, "volume_above_measured_percent": 1.7}, {"method": "vdW-DF-cx", "program": "VASP 6.6.1", "values": {"volume": 14.62, "a": 4.13, "b": 14.571, "c": 5.831}, "minus_measured": {"volume": 0.09, "a": 0.003, "b": 0.056, "c": 0.011}, "volume_above_measured_percent": 0.6}, {"method": "vdW-DF2", "program": "VASP 6.6.1", "values": {"volume": 15.45, "a": 4.204, "b": 14.821, "c": 5.95}, "minus_measured": {"volume": 0.92, "a": 0.077, "b": 0.306, "c": 0.13}, "volume_above_measured_percent": 6.3}, {"method": "vdW-DF3-opt2", "program": "VASP 6.6.1", "values": {"volume": 14.57, "a": 4.127, "b": 14.525, "c": 5.832}, "minus_measured": {"volume": 0.04, "a": 0.0, "b": 0.01, "c": 0.012}, "volume_above_measured_percent": 0.3}], "meta-GGAs": [{"method": "LAK", "program": "VASP 6.6.1", "values": {"volume": 14.48, "a": 4.135, "b": 14.4, "c": 5.835}, "minus_measured": {"volume": -0.05, "a": 0.008, "b": -0.115, "c": 0.015}, "volume_above_measured_percent": -0.3}, {"method": "MS2", "program": "VASP 6.6.1", "values": {"volume": 14.5, "a": 4.109, "b": 14.539, "c": 5.826}, "minus_measured": {"volume": -0.03, "a": -0.018, "b": 0.024, "c": 0.006}, "volume_above_measured_percent": -0.2}, {"method": "revTPSS", "program": "VASP 6.6.1", "values": {"volume": 14.77, "a": 4.123, "b": 14.668, "c": 5.862}, "minus_measured": {"volume": 0.24, "a": -0.004, "b": 0.153, "c": 0.042}, "volume_above_measured_percent": 1.7}, {"method": "r²SCAN", "program": "our DFT code", "values": {"volume": 14.48, "a": 4.126, "b": 14.478, "c": 5.817}, "minus_measured": {"volume": -0.05, "a": -0.001, "b": -0.037, "c": -0.003}, "volume_above_measured_percent": -0.3, "vCPU_hours": 0.1, "longest_run": "Our DFT code, r²SCAN relaxation (12 atoms, 48 k-points, 8 steps): 29 s on 4 vCPUs (AMD EPYC)"}, {"method": "r²SCAN", "program": "VASP 6.6.1", "values": {"volume": 14.42, "a": 4.119, "b": 14.456, "c": 5.811}, "minus_measured": {"volume": -0.11, "a": -0.008, "b": -0.059, "c": -0.009}, "volume_above_measured_percent": -0.8}, {"method": "r²SCAN+D3", "program": "our DFT code", "values": {"volume": 14.28, "a": 4.117, "b": 14.371, "c": 5.792}, "minus_measured": {"volume": -0.25, "a": -0.01, "b": -0.144, "c": -0.028}, "volume_above_measured_percent": -1.7, "vCPU_hours": 0.094, "longest_run": "Our DFT code, r²SCAN+D3 relaxation (12 atoms, 48 k-points, 6 steps): 25 s on 4 vCPUs (AMD EPYC)"}, {"method": "r²SCAN+D4", "program": "our DFT code", "values": {"volume": 14.37, "a": 4.12, "b": 14.418, "c": 5.804}, "minus_measured": {"volume": -0.16, "a": -0.007, "b": -0.097, "c": -0.016}, "volume_above_measured_percent": -1.1, "vCPU_hours": 0.089, "longest_run": "Our DFT code, r²SCAN+D4 relaxation (12 atoms, 48 k-points, 6 steps): 25 s on 4 vCPUs (AMD EPYC)"}, {"method": "r²SCAN+rVV10", "program": "our DFT code", "values": {"volume": 14.18, "a": 4.119, "b": 14.309, "c": 5.776}, "minus_measured": {"volume": -0.35, "a": -0.008, "b": -0.206, "c": -0.044}, "volume_above_measured_percent": -2.4, "vCPU_hours": 0.08, "longest_run": "Our DFT code, r²SCAN+rVV10 relaxation (12 atoms, 48 k-points, 7 steps): 10 s on 4 vCPUs (AMD EPYC)"}, {"method": "SCAN", "program": "VASP 6.6.1", "values": {"volume": 14.27, "a": 4.109, "b": 14.382, "c": 5.795}, "minus_measured": {"volume": -0.26, "a": -0.018, "b": -0.133, "c": -0.025}, "volume_above_measured_percent": -1.8}, {"method": "r²SCAN, at 300 K with vibrations", "program": "Our DFT code; the learned potential PET-OMAD; the learned potential PET-MAD; the learned potential PET-OMat", "structure_from": "r²SCAN", "calculation": "quasi-harmonic phonons", "notes": ["Learned potentials only chose its wavevectors and screened its stability."], "values": {"volume": 14.77}, "details": {"volume": "and 14.48 without them"}, "minus_measured": {"volume": 0.24}, "vCPU_hours": 5.7, "longest_run": "Our DFT code, r²SCAN single point (24 atoms, 32 k-points): 62 s on 4 vCPUs (Intel Xeon)"}], "hybrid functionals": [{"method": "B3LYP", "program": "our DFT code", "values": {"volume": 15.11, "a": 4.139, "b": 14.845, "c": 5.902}, "minus_measured": {"volume": 0.58, "a": 0.012, "b": 0.33, "c": 0.082}, "volume_above_measured_percent": 4.0, "vCPU_hours": 1.1, "longest_run": "Our DFT code, B3LYP relaxation (12 atoms, 36 k-points, 7 steps): 3.4 min on 16 vCPUs (Intel Xeon)"}, {"method": "HSE06", "program": "our DFT code", "values": {"volume": 14.78, "a": 4.115, "b": 14.71, "c": 5.858}, "minus_measured": {"volume": 0.25, "a": -0.012, "b": 0.195, "c": 0.038}, "volume_above_measured_percent": 1.7, "vCPU_hours": 0.46, "longest_run": "Our DFT code, HSE06 relaxation (12 atoms, 36 k-points, 5 steps): 72 s on 16 vCPUs (AMD EPYC)"}, {"method": "HSE06+D3", "program": "our DFT code", "values": {"volume": 14.26, "a": 4.091, "b": 14.433, "c": 5.794}, "minus_measured": {"volume": -0.27, "a": -0.036, "b": -0.082, "c": -0.026}, "volume_above_measured_percent": -1.9, "vCPU_hours": 0.86, "longest_run": "Our DFT code, HSE06+D3 relaxation (12 atoms, 36 k-points, 8 steps): 2.2 min on 16 vCPUs (AMD EPYC)"}, {"method": "HSEsol", "program": "our DFT code", "values": {"volume": 14.22, "a": 4.072, "b": 14.458, "c": 5.796}, "minus_measured": {"volume": -0.31, "a": -0.055, "b": -0.057, "c": -0.024}, "volume_above_measured_percent": -2.1, "vCPU_hours": 1.2, "longest_run": "Our DFT code, HSEsol relaxation (12 atoms, 36 k-points, 7 steps): 3.4 min on 16 vCPUs (Intel Xeon)"}, {"method": "PBE0", "program": "our DFT code", "values": {"volume": 14.75, "a": 4.114, "b": 14.694, "c": 5.857}, "minus_measured": {"volume": 0.22, "a": -0.013, "b": 0.179, "c": 0.037}, "volume_above_measured_percent": 1.5, "vCPU_hours": 0.34, "longest_run": "Our DFT code, PBE0 relaxation (12 atoms, 36 k-points, 5 steps): 39 s on 16 vCPUs (AMD EPYC)"}, {"method": "r²SCAN0", "program": "our DFT code", "values": {"volume": 14.29, "a": 4.102, "b": 14.42, "c": 5.795}, "minus_measured": {"volume": -0.24, "a": -0.025, "b": -0.095, "c": -0.025}, "volume_above_measured_percent": -1.7, "vCPU_hours": 0.69, "longest_run": "Our DFT code, r²SCAN0 relaxation (12 atoms, 36 k-points, 5 steps): 1.7 min on 16 vCPUs (AMD EPYC)"}, {"method": "r²SCANh", "program": "our DFT code", "values": {"volume": 14.4, "a": 4.117, "b": 14.452, "c": 5.808}, "minus_measured": {"volume": -0.13, "a": -0.01, "b": -0.063, "c": -0.012}, "volume_above_measured_percent": -0.9, "vCPU_hours": 0.83, "longest_run": "Our DFT code, r²SCANh relaxation (12 atoms, 36 k-points, 4 steps): 2.2 min on 16 vCPUs (Intel Xeon)"}], "quantum Monte Carlo and coupled clusters": [{"method": "AFQMC", "program": "Our DFT code; VASP 6.6.1", "structure_from": "r²SCAN", "calculation": "AFQMC on the volume", "qualified_as": {"volume": "in a supercell of 12 atoms, carried to the infinite crystal by the RPA"}, "uncertainty_of_the_calculation": {"volume": 0.25}, "notes": ["Our DFT code calculated the energy by auxiliary-field quantum Monte Carlo (AFQMC) at 13.10, 14.48 and 16.00 Å³ per atom, in a supercell of 12 atoms at one k-point, with a basis made from PBEsol's orbitals. VASP carried it to the infinite crystal by the random-phase approximation (RPA) on Hartree–Fock orbitals. The cell's shape changes as it does under a slight pressure in r²SCAN. At each volume, r²SCAN relaxed the atoms."], "values": {"volume": 14.44}, "minus_measured": {"volume": -0.09}}]}, "without_a_value": [{"methods": ["OFR2 in VASP"], "why": "Our set-up doesn't run it."}]}